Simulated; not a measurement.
{"formula": "Sr2YbNbO6", "space_group": "P2_1/c", "property": "cell", "units": {"volume": "Å³ per atom", "a": "Å", "b": "Å", "c": "Å", "β": "degrees"}, "notes": ["The measured volume is a single paper's, mostly at room temperature, and other papers' can differ from it by 1 or 2%.", "A calculated cell leaves out zero-point and thermal expansion, unless its method names them.", "The starting structure is a measured one from the Crystallography Open Database, with 20 atoms in the primitive cell.", "Each ground state has the lowest of a few collinear magnetic orders, which needn't be the real crystal's.", "The measured cell has been carried to the calculated one's setting, which needn't be its paper's.", "A method without structure_from relaxed the crystal itself. Its time sums all of its runs on this crystal, with any search of magnetic orders. A method with structure_from starts from that ground state, whose runs its time leaves out, and so does one with relaxed_again_from, which then relaxes the crystal by its own method. Runs on elements and free atoms, which many crystals share, are mostly left out too. Machines differ, so like runs' times can differ severalfold. K-points are counted before symmetry."], "notes_on_several_methods": [{"methods": ["LDA", "BLYP", "PBE", "PBEsol", "revPBE", "RPBE", "PBE+D3", "revPBE+D3"], "note": "The ground state's runs didn't search the filling of the open d or f shell, so a state of lower energy, perhaps with a gap, may have been missed."}], "measured": [{"quantity": "volume", "value": 13.83, "conditions": "at 295 K", "source": "Yang et al., Acta Crystallographica B, 1999; COD 2003132"}, {"quantity": "a", "value": 5.791, "conditions": "at 295 K", "source": "Yang et al., Acta Crystallographica B, 1999; COD 2003132"}, {"quantity": "b", "value": 5.822, "conditions": "at 295 K", "source": "Yang et al., Acta Crystallographica B, 1999; COD 2003132"}, {"quantity": "c", "value": 10.031, "conditions": "at 295 K", "source": "Yang et al., Acta Crystallographica B, 1999; COD 2003132"}, {"quantity": "β", "value": 125.13, "conditions": "at 295 K", "source": "Yang et al., Acta Crystallographica B, 1999; COD 2003132"}], "calculated": {"the local density approximation": [{"method": "LDA", "program": "dft", "values": {"volume": 13.24, "a": 5.689, "b": 5.769, "c": 9.859, "β": 125.06}, "minus_measured": {"volume": -0.59, "a": -0.102, "b": -0.053, "c": -0.172, "β": -0.07}, "volume_above_measured_percent": -4.2, "magnetic_order": "ferromagnetic", "vCPU_hours": 16, "longest_run": "LDA single point (40 atoms, 192 k-points, spin-polarised): 12 min on 16 vCPUs (Intel Xeon)"}], "GGAs": [{"method": "BLYP", "program": "dft", "values": {"volume": 14.57, "a": 5.879, "b": 5.947, "c": 10.183, "β": 125.05}, "minus_measured": {"volume": 0.74, "a": 0.088, "b": 0.125, "c": 0.152, "β": -0.08}, "volume_above_measured_percent": 5.4, "magnetic_order": "ferromagnetic, undecided", "vCPU_hours": 6.7, "longest_run": "BLYP single point (40 atoms, 144 k-points, spin-polarised): 6.7 min on 16 vCPUs (AMD EPYC)"}, {"method": "PBE", "program": "dft", "values": {"volume": 14.16, "a": 5.828, "b": 5.886, "c": 10.086, "β": 125.07}, "minus_measured": {"volume": 0.33, "a": 0.037, "b": 0.064, "c": 0.055, "β": -0.06}, "volume_above_measured_percent": 2.4, "magnetic_order": "ferromagnetic, undecided", "vCPU_hours": 13, "longest_run": "PBE single point (40 atoms, 192 k-points, spin-polarised): 18 min on 16 vCPUs (Intel Xeon)"}, {"method": "PBEsol", "program": "dft", "notes": ["PBEsol puts Yb's filled 4f levels too high, which narrows the gap of a compound of divalent Yb or closes it, and its volume can be 10% too small."], "values": {"volume": 13.64, "a": 5.753, "b": 5.823, "c": 9.954, "β": 125.08}, "minus_measured": {"volume": -0.19, "a": -0.038, "b": 0.001, "c": -0.077, "β": -0.05}, "volume_above_measured_percent": -1.3, "magnetic_order": "ferromagnetic, undecided", "vCPU_hours": 101, "longest_run": "PBEsol single point (40 atoms, 192 k-points, spin-polarised): 83 min on 32 vCPUs (Intel Xeon)"}, {"method": "revPBE", "program": "dft", "values": {"volume": 14.46, "a": 5.868, "b": 5.926, "c": 10.161, "β": 125.05}, "minus_measured": {"volume": 0.63, "a": 0.077, "b": 0.104, "c": 0.13, "β": -0.08}, "volume_above_measured_percent": 4.6, "magnetic_order": "ferromagnetic, undecided", "vCPU_hours": 27, "longest_run": "revPBE single point (40 atoms, 144 k-points, spin-polarised): 26 min on 32 vCPUs (Intel Xeon)"}, {"method": "RPBE", "program": "dft", "values": {"volume": 14.58, "a": 5.884, "b": 5.942, "c": 10.187, "β": 125.05}, "minus_measured": {"volume": 0.75, "a": 0.093, "b": 0.12, "c": 0.156, "β": -0.08}, "volume_above_measured_percent": 5.4, "magnetic_order": "ferromagnetic, undecided", "vCPU_hours": 21, "longest_run": "RPBE single point (40 atoms, 144 k-points, spin-polarised): 9.8 min on 32 vCPUs (AMD EPYC)"}], "GGAs with dispersion forces": [{"method": "PBE+D3", "program": "dft", "values": {"volume": 13.87, "a": 5.79, "b": 5.845, "c": 10.016, "β": 125.09}, "minus_measured": {"volume": 0.04, "a": -0.001, "b": 0.023, "c": -0.015, "β": -0.04}, "volume_above_measured_percent": 0.3, "magnetic_order": "ferromagnetic, undecided", "vCPU_hours": 9.6, "longest_run": "PBE+D3 single point (20 atoms, 336 k-points, spin-polarised): 4.0 min on 16 vCPUs (AMD EPYC)"}, {"method": "revPBE+D3", "program": "dft", "values": {"volume": 13.91, "a": 5.797, "b": 5.848, "c": 10.028, "β": 125.09}, "minus_measured": {"volume": 0.08, "a": 0.006, "b": 0.026, "c": -0.003, "β": -0.04}, "volume_above_measured_percent": 0.6, "magnetic_order": "ferromagnetic, undecided", "vCPU_hours": 19, "longest_run": "revPBE+D3 relaxation (40 atoms, 168 k-points, spin-polarised, 7 steps): 21 min on 16 vCPUs (AMD EPYC)"}], "meta-GGAs": [{"method": "r²SCAN", "program": "dft", "values": {"volume": 13.83, "a": 5.786, "b": 5.833, "c": 10.013, "β": 125.09}, "minus_measured": {"volume": 0.0, "a": -0.005, "b": 0.011, "c": -0.018, "β": -0.04}, "volume_above_measured_percent": 0.0, "magnetic_order": "antiferromagnetic", "vCPU_hours": 11, "longest_run": "r²SCAN relaxation (40 atoms, 16 k-points, spin-polarised, 6 steps): 5.1 min on 16 vCPUs (AMD EPYC)"}, {"method": "r²SCAN+D3", "program": "dft", "values": {"volume": 13.7, "a": 5.77, "b": 5.815, "c": 9.982, "β": 125.1}, "minus_measured": {"volume": -0.13, "a": -0.021, "b": -0.007, "c": -0.049, "β": -0.03}, "volume_above_measured_percent": -0.9, "magnetic_order": "antiferromagnetic", "vCPU_hours": 29, "longest_run": "r²SCAN+D3 single point with band energies (40 atoms, 96 k-points, bands at 52 k-points, spin-polarised): 11 min on 32 vCPUs (Intel Xeon)"}, {"method": "r²SCAN+D4", "program": "dft", "values": {"volume": 13.74, "a": 5.776, "b": 5.822, "c": 9.992, "β": 125.1}, "minus_measured": {"volume": -0.09, "a": -0.015, "b": 0.0, "c": -0.039, "β": -0.03}, "volume_above_measured_percent": -0.6, "magnetic_order": "antiferromagnetic", "vCPU_hours": 13, "longest_run": "r²SCAN+D4 relaxation (40 atoms, 80 k-points, spin-polarised, 6 steps): 16 min on 16 vCPUs (Intel Xeon)"}, {"method": "r²SCAN+rVV10", "program": "dft", "values": {"volume": 13.7, "a": 5.772, "b": 5.814, "c": 9.983, "β": 125.11}, "minus_measured": {"volume": -0.13, "a": -0.019, "b": -0.008, "c": -0.048, "β": -0.02}, "volume_above_measured_percent": -0.9, "magnetic_order": "ferromagnetic, undecided", "vCPU_hours": 122, "longest_run": "r²SCAN+rVV10 relaxation (40 atoms, 32 k-points, spin-polarised, 8 steps): 49 min on 32 vCPUs (Intel Xeon)"}], "hybrid functionals": [{"method": "B3LYP", "program": "dft", "values": {"volume": 14.14, "a": 5.822, "b": 5.885, "c": 10.087, "β": 125.06}, "minus_measured": {"volume": 0.31, "a": 0.031, "b": 0.063, "c": 0.056, "β": -0.07}, "volume_above_measured_percent": 2.3, "magnetic_order": "antiferromagnetic, undecided", "vCPU_hours": 82, "longest_run": "B3LYP relaxation (40 atoms, 12 k-points, spin-polarised, 5 steps): 49 min on 32 vCPUs (Intel Xeon)"}, {"method": "HSE06", "program": "dft", "values": {"volume": 13.79, "a": 5.774, "b": 5.833, "c": 10.001, "β": 125.06}, "minus_measured": {"volume": -0.04, "a": -0.017, "b": 0.011, "c": -0.03, "β": -0.07}, "volume_above_measured_percent": -0.3, "magnetic_order": "antiferromagnetic, undecided", "vCPU_hours": 63, "longest_run": "HSE06 relaxation (40 atoms, 12 k-points, spin-polarised, 5 steps): 47 min on 32 vCPUs (Intel Xeon)"}, {"method": "HSE06+D3", "program": "dft", "values": {"volume": 13.43, "a": 5.724, "b": 5.782, "c": 9.915, "β": 125.07}, "minus_measured": {"volume": -0.4, "a": -0.067, "b": -0.04, "c": -0.116, "β": -0.06}, "volume_above_measured_percent": -2.9, "magnetic_order": "ferromagnetic, undecided", "vCPU_hours": 222, "longest_run": "HSE06+D3 relaxation (40 atoms, 12 k-points, spin-polarised, 6 steps): 86 min on 32 vCPUs (AMD EPYC)"}, {"method": "PBE0", "program": "dft", "values": {"volume": 13.78, "a": 5.774, "b": 5.833, "c": 10.001, "β": 125.06}, "minus_measured": {"volume": -0.05, "a": -0.017, "b": 0.011, "c": -0.03, "β": -0.07}, "volume_above_measured_percent": -0.3, "magnetic_order": "antiferromagnetic, undecided", "vCPU_hours": 73, "longest_run": "PBE0 relaxation (20 atoms, 24 k-points, spin-polarised, 5 steps): 47 min on 16 vCPUs (Intel Xeon)"}, {"method": "r²SCAN0", "program": "dft", "values": {"volume": 13.65, "a": 5.759, "b": 5.81, "c": 9.971, "β": 125.09}, "minus_measured": {"volume": -0.18, "a": -0.032, "b": -0.012, "c": -0.06, "β": -0.04}, "volume_above_measured_percent": -1.3, "magnetic_order": "antiferromagnetic", "vCPU_hours": 113, "longest_run": "r²SCAN0 relaxation (40 atoms, 12 k-points, spin-polarised, 6 steps): 91 min on 32 vCPUs (Intel Xeon)"}, {"method": "r²SCANh", "program": "dft", "values": {"volume": 13.75, "a": 5.776, "b": 5.821, "c": 9.993, "β": 125.08}, "minus_measured": {"volume": -0.08, "a": -0.015, "b": -0.001, "c": -0.038, "β": -0.05}, "volume_above_measured_percent": -0.6, "magnetic_order": "antiferromagnetic", "vCPU_hours": 57, "longest_run": "r²SCANh relaxation (20 atoms, 24 k-points, spin-polarised, 6 steps): 24 min on 16 vCPUs (AMD EPYC)"}]}, "without_a_value": [{"methods": ["HSEsol"], "why": "It gave no result. The electrons did not reach self-consistency."}]}